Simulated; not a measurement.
{"formula": "UO2", "space_group": "Fm-3m", "property": "thermal expansion", "units": {"mean linear thermal expansion": "10⁻⁶/K"}, "notes": ["The starting structure is a measured one from the Crystallography Open Database, with 3 atoms in the primitive cell.", "Each ground state has the lowest of a few collinear magnetic orders, which needn't be the real crystal's.", "A method without structure_from relaxed the crystal itself. Its time sums all of its runs on this crystal, with any search of magnetic orders. A method with structure_from starts from that ground state, whose runs its time leaves out, and so does one with relaxed_again_from, which then relaxes the crystal by its own method. Runs on elements and free atoms, which many crystals share, are mostly left out too. Machines differ, so like runs' times can differ severalfold. K-points are counted before symmetry."], "measured": [{"quantity": "mean linear thermal expansion", "value": 10.52, "conditions": "a mean over that range, from 299 to 1,273 K, by x-ray diffraction, on a polycrystal", "source": "Kempter and Elliott, The Journal of Chemical Physics, 1959"}], "calculated": {"learned potentials": [{"method": "PET-OMat, quasi-harmonic to first order, on a structure that the potential relaxed and DFT didn't", "program": "the learned potential PET-OMat", "relaxed_again_from": "r²SCAN+U", "calculation": "quasi-harmonic phonons in a learned potential", "notes": ["This first-order formula was chosen here over the full quasi-harmonic one because it matched measured expansions better, and this crystal may have been among those compared."], "values": {"mean linear thermal expansion": 10.1}, "minus_measured": {"mean linear thermal expansion": -0.4}, "vCPU_hours": 0.038, "longest_run": "The learned potential PET-OMat, relaxation, and quasi-harmonic phonons in supercells (3-atom unit cell): 26 s on 4 vCPUs (AMD EPYC)"}], "functionals with a Hubbard U": [{"method": "r²SCAN+U, quasi-harmonic to first order", "program": "The DFT code; the learned potential PET-OMat", "structure_from": "r²SCAN+U", "calculation": "quasi-harmonic phonons", "magnetic_order_of_its_ground_state": "antiferromagnetic", "notes": ["Learned potentials only chose its wavevectors and screened its stability.", "This first-order formula was chosen here over the full quasi-harmonic one because it matched measured expansions better, and this crystal may have been among those compared."], "values": {"mean linear thermal expansion": 8.99}, "minus_measured": {"mean linear thermal expansion": -1.53}, "vCPU_hours": 9.6, "longest_run": "r²SCAN+U single point (12 atoms, 128 k-points, spin-polarised): 4.0 min on 16 vCPUs (AMD EPYC)"}]}, "without_a_value": [{"methods": ["quasi-harmonic phonons (functional: PBEsol)"], "why": "It ran, and gave no value of this that we count. Its report says: The expansion isn't settled, since that state's volume is 8% smaller than the ground state's, so its expansion would be another crystal's."}, {"methods": ["quasi-harmonic phonons in a learned potential (potential: PET-MAD)"]}, {"methods": ["quasi-harmonic phonons in a learned potential (potential: PET-OMAD)"]}], "notes_on_the_results": {"notes": ["The ground states with a U are in r²SCAN+U (U = 1 eV on uranium)."]}}